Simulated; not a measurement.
{"formula": "BaTm2ZnO5", "space_group": "Pnma", "property": "cell", "units": {"volume": "Å³ per atom", "a": "Å", "b": "Å", "c": "Å"}, "notes": ["The measured volume is a single paper's, mostly at room temperature, and other papers' can differ from it by 1 or 2%.", "A calculated cell leaves out zero-point and thermal expansion, unless its method names them.", "The starting structure is a measured one from the Crystallography Open Database, with 36 atoms in the primitive cell.", "Our PAW files hold the 4f electrons of Tm in the core, as those of a trivalent ion, so its 4f moments and levels are left out unless a method treats that shell by name.", "A method without structure_from relaxed the crystal itself. Its time sums all of its runs on this crystal, with any search of magnetic orders. A method with structure_from starts from that ground state, whose runs its time leaves out, and so does one with relaxed_again_from, which then relaxes the crystal by its own method. Runs on elements and free atoms, which many crystals share, are mostly left out too. Machines differ, so like runs' times can differ severalfold. K-points are counted before symmetry."], "measured": [{"quantity": "volume", "value": 13.57, "conditions": "at an unlisted temperature", "source": "Kaduk et al., Journal of Research of the National Institute of Standards and Technology, 1999; COD 1521353"}, {"quantity": "a", "value": 12.254, "conditions": "at an unlisted temperature", "source": "Kaduk et al., Journal of Research of the National Institute of Standards and Technology, 1999; COD 1521353"}, {"quantity": "b", "value": 5.678, "conditions": "at an unlisted temperature", "source": "Kaduk et al., Journal of Research of the National Institute of Standards and Technology, 1999; COD 1521353"}, {"quantity": "c", "value": 7.019, "conditions": "at an unlisted temperature", "source": "Kaduk et al., Journal of Research of the National Institute of Standards and Technology, 1999; COD 1521353"}], "calculated": {"the local density approximation": [{"method": "LDA", "program": "dft", "values": {"volume": 12.65, "a": 11.975, "b": 5.551, "c": 6.849}, "minus_measured": {"volume": -0.92, "a": -0.279, "b": -0.127, "c": -0.17}, "volume_above_measured_percent": -6.8, "vCPU_hours": 0.85, "longest_run": "LDA relaxation (36 atoms, 18 k-points, 8 steps): 73 s on 16 vCPUs (Intel Xeon)"}], "GGAs": [{"method": "BLYP", "program": "dft", "values": {"volume": 14.18, "a": 12.413, "b": 5.751, "c": 7.152}, "minus_measured": {"volume": 0.61, "a": 0.159, "b": 0.073, "c": 0.133}, "volume_above_measured_percent": 4.6, "vCPU_hours": 1.1, "longest_run": "BLYP single point (36 atoms, 24 k-points, spin-polarised): 96 s on 4 vCPUs (Intel Xeon)"}, {"method": "PBE", "program": "dft", "values": {"volume": 13.67, "a": 12.271, "b": 5.687, "c": 7.052}, "minus_measured": {"volume": 0.1, "a": 0.017, "b": 0.009, "c": 0.033}, "volume_above_measured_percent": 0.8, "vCPU_hours": 1.0, "longest_run": "PBE relaxation (36 atoms, 24 k-points, 9 steps): 66 s on 16 vCPUs (Intel Xeon)"}, {"method": "PBEsol", "program": "dft", "values": {"volume": 13.07, "a": 12.102, "b": 5.609, "c": 6.934}, "minus_measured": {"volume": -0.5, "a": -0.152, "b": -0.069, "c": -0.085}, "volume_above_measured_percent": -3.6, "vCPU_hours": 0.93, "longest_run": "PBEsol single point (36 atoms, 24 k-points, spin-polarised): 1.8 min on 4 vCPUs (Intel Xeon)"}, {"method": "revPBE", "program": "dft", "values": {"volume": 13.99, "a": 12.358, "b": 5.726, "c": 7.115}, "minus_measured": {"volume": 0.42, "a": 0.104, "b": 0.048, "c": 0.096}, "volume_above_measured_percent": 3.1, "vCPU_hours": 1.2, "longest_run": "revPBE relaxation (36 atoms, 24 k-points, 9 steps): 1.9 min on 16 vCPUs (Intel Xeon)"}, {"method": "RPBE", "program": "dft", "values": {"volume": 14.11, "a": 12.391, "b": 5.742, "c": 7.139}, "minus_measured": {"volume": 0.54, "a": 0.137, "b": 0.064, "c": 0.12}, "volume_above_measured_percent": 4.0, "vCPU_hours": 1.1, "longest_run": "RPBE single point (36 atoms, 24 k-points, spin-polarised): 1.8 min on 4 vCPUs (Intel Xeon)"}], "GGAs with dispersion forces": [{"method": "PBE+D3", "program": "dft", "values": {"volume": 13.36, "a": 12.186, "b": 5.65, "c": 6.987}, "minus_measured": {"volume": -0.21, "a": -0.068, "b": -0.028, "c": -0.032}, "volume_above_measured_percent": -1.5, "vCPU_hours": 0.91, "longest_run": "PBE+D3 relaxation (36 atoms, 18 k-points, 8 steps): 67 s on 16 vCPUs (Intel Xeon)"}, {"method": "revPBE+D3", "program": "dft", "values": {"volume": 13.4, "a": 12.197, "b": 5.656, "c": 6.99}, "minus_measured": {"volume": -0.17, "a": -0.057, "b": -0.022, "c": -0.029}, "volume_above_measured_percent": -1.3, "vCPU_hours": 0.89, "longest_run": "revPBE+D3 relaxation (36 atoms, 24 k-points, 7 steps): 62 s on 16 vCPUs (Intel Xeon)"}], "meta-GGAs": [{"method": "r²SCAN", "program": "dft", "values": {"volume": 13.28, "a": 12.168, "b": 5.64, "c": 6.968}, "minus_measured": {"volume": -0.29, "a": -0.086, "b": -0.038, "c": -0.051}, "volume_above_measured_percent": -2.1, "vCPU_hours": 0.73, "longest_run": "r²SCAN single point with band energies (36 atoms, 24 k-points, bands at 60 k-points): 33 s on 16 vCPUs (Intel Xeon)"}, {"method": "r²SCAN+D3", "program": "dft", "values": {"volume": 13.15, "a": 12.13, "b": 5.624, "c": 6.94}, "minus_measured": {"volume": -0.42, "a": -0.124, "b": -0.054, "c": -0.079}, "volume_above_measured_percent": -3.1, "vCPU_hours": 0.72, "longest_run": "r²SCAN+D3 single point (36 atoms, 24 k-points, spin-polarised): 31 s on 16 vCPUs (Intel Xeon)"}, {"method": "r²SCAN+D4", "program": "dft", "values": {"volume": 13.19, "a": 12.14, "b": 5.628, "c": 6.951}, "minus_measured": {"volume": -0.38, "a": -0.114, "b": -0.05, "c": -0.068}, "volume_above_measured_percent": -2.8, "vCPU_hours": 0.7, "longest_run": "r²SCAN+D4 single point (36 atoms, 80 k-points): 36 s on 16 vCPUs (Intel Xeon)"}, {"method": "r²SCAN+rVV10", "program": "dft", "values": {"volume": 13.13, "a": 12.126, "b": 5.622, "c": 6.935}, "minus_measured": {"volume": -0.44, "a": -0.128, "b": -0.056, "c": -0.084}, "volume_above_measured_percent": -3.2, "vCPU_hours": 0.78, "longest_run": "r²SCAN+rVV10 relaxation (36 atoms, 18 k-points, 6 steps): 31 s on 16 vCPUs (Intel Xeon)"}], "hybrid functionals": [{"method": "B3LYP", "program": "dft", "values": {"volume": 13.76, "a": 12.294, "b": 5.694, "c": 7.074}, "minus_measured": {"volume": 0.19, "a": 0.04, "b": 0.016, "c": 0.055}, "volume_above_measured_percent": 1.4, "vCPU_hours": 5.7, "longest_run": "B3LYP relaxation (36 atoms, 8 k-points, 7 steps): 8.9 min on 16 vCPUs (AMD EPYC)"}, {"method": "HSE06", "program": "dft", "values": {"volume": 13.3, "a": 12.164, "b": 5.635, "c": 6.987}, "minus_measured": {"volume": -0.27, "a": -0.09, "b": -0.043, "c": -0.032}, "volume_above_measured_percent": -1.9, "vCPU_hours": 3.7, "longest_run": "HSE06 relaxation (36 atoms, 8 k-points, 5 steps): 6.5 min on 16 vCPUs (Intel Xeon)"}, {"method": "HSE06+D3", "program": "dft", "values": {"volume": 12.91, "a": 12.052, "b": 5.586, "c": 6.902}, "minus_measured": {"volume": -0.66, "a": -0.202, "b": -0.092, "c": -0.117}, "volume_above_measured_percent": -4.8, "vCPU_hours": 3.9, "longest_run": "HSE06+D3 relaxation (36 atoms, 8 k-points, 6 steps): 8.0 min on 16 vCPUs (Intel Xeon)"}, {"method": "HSEsol", "program": "dft", "values": {"volume": 12.92, "a": 12.053, "b": 5.584, "c": 6.908}, "minus_measured": {"volume": -0.65, "a": -0.201, "b": -0.094, "c": -0.111}, "volume_above_measured_percent": -4.8, "vCPU_hours": 4.9, "longest_run": "HSEsol relaxation (36 atoms, 8 k-points, 7 steps): 10 min on 16 vCPUs (Intel Xeon)"}, {"method": "PBE0", "program": "dft", "values": {"volume": 13.3, "a": 12.167, "b": 5.636, "c": 6.984}, "minus_measured": {"volume": -0.27, "a": -0.087, "b": -0.042, "c": -0.035}, "volume_above_measured_percent": -1.9, "vCPU_hours": 4.2, "longest_run": "PBE0 relaxation (36 atoms, 8 k-points, 6 steps): 8.6 min on 16 vCPUs (AMD EPYC)"}, {"method": "r²SCAN0", "program": "dft", "values": {"volume": 13.11, "a": 12.112, "b": 5.614, "c": 6.941}, "minus_measured": {"volume": -0.46, "a": -0.142, "b": -0.064, "c": -0.078}, "volume_above_measured_percent": -3.4, "vCPU_hours": 4.4, "longest_run": "r²SCAN0 relaxation (36 atoms, 8 k-points, 6 steps): 10 min on 16 vCPUs (Intel Xeon)"}, {"method": "r²SCANh", "program": "dft", "values": {"volume": 13.21, "a": 12.143, "b": 5.628, "c": 6.956}, "minus_measured": {"volume": -0.36, "a": -0.111, "b": -0.05, "c": -0.063}, "volume_above_measured_percent": -2.7, "vCPU_hours": 4.1, "longest_run": "r²SCANh relaxation (36 atoms, 8 k-points, 6 steps): 6.8 min on 16 vCPUs (Intel Xeon)"}]}}